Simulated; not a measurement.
{"formula": "EuAuSb", "space_group": "P6_3/mmc", "property": "cell", "units": {"volume": "Å³ per atom", "a": "Å", "c": "Å"}, "notes": ["The measured volume is a single paper's, mostly at room temperature, and other papers' can differ from it by 1 or 2%.", "A calculated cell leaves out zero-point and thermal expansion, unless its method names them.", "The starting structure is a measured one from the Crystallography Open Database, with 6 atoms in the primitive cell.", "Each ground state has the lowest of a few collinear magnetic orders, which needn't be the real crystal's.", "A method without structure_from relaxed the crystal itself. Its time sums all of its runs on this crystal, with any search of magnetic orders. A method with structure_from starts from that ground state, whose runs its time leaves out, and so does one with relaxed_again_from, which then relaxes the crystal by its own method. Runs on elements and free atoms, which many crystals share, are mostly left out too. Machines differ, so like runs' times can differ severalfold. K-points are counted before symmetry."], "notes_on_several_methods": [{"methods": ["r²SCAN", "r²SCAN+D3", "r²SCAN+D4", "r²SCAN+rVV10"], "note": "r²SCAN can make the volume of a compound of divalent Eu 5% too small. It also binds trivalent Eu too weakly, by about 0.6 eV for each Eu atom beyond its usual error, in our test against measurement."}], "measured": [{"quantity": "volume", "value": 26.7, "conditions": "at an unlisted temperature", "source": "Zeitschrift für Naturforschung B 36, 1193, 1981; COD 7209387"}, {"quantity": "a", "value": 4.669, "conditions": "at an unlisted temperature", "source": "Zeitschrift für Naturforschung B 36, 1193, 1981; COD 7209387"}, {"quantity": "c", "value": 8.486, "conditions": "at an unlisted temperature", "source": "Zeitschrift für Naturforschung B 36, 1193, 1981; COD 7209387"}], "calculated": {"the local density approximation": [{"method": "LDA", "program": "our DFT code", "values": {"volume": 24.41, "a": 4.624, "c": 7.908}, "minus_measured": {"volume": -2.29, "a": -0.045, "c": -0.578}, "volume_above_measured_percent": -8.6, "magnetic_order": "ferromagnetic", "vCPU_hours": 0.72, "longest_run": "Our DFT code, LDA single point (12 atoms, 432 k-points, spin-polarised): 81 s on 4 vCPUs (AMD EPYC)"}], "GGAs": [{"method": "AM05", "program": "VASP 6.6.1", "values": {"volume": 25.36, "a": 4.665, "c": 8.075}, "minus_measured": {"volume": -1.34, "a": -0.004, "c": -0.411}, "volume_above_measured_percent": -5.0, "magnetic_order": "ferromagnetic"}, {"method": "BLYP", "program": "our DFT code", "values": {"volume": 29.56, "a": 4.834, "c": 8.763}, "minus_measured": {"volume": 2.86, "a": 0.165, "c": 0.277}, "volume_above_measured_percent": 10.7, "magnetic_order": "ferromagnetic, undecided", "vCPU_hours": 0.41, "longest_run": "Our DFT code, BLYP single point (12 atoms, 300 k-points, spin-polarised): 52 s on 4 vCPUs (AMD EPYC)"}, {"method": "PBE", "program": "our DFT code", "values": {"volume": 27.12, "a": 4.741, "c": 8.361}, "minus_measured": {"volume": 0.42, "a": 0.072, "c": -0.125}, "volume_above_measured_percent": 1.6, "magnetic_order": "ferromagnetic", "vCPU_hours": 0.67, "longest_run": "Our DFT code, PBE single point (12 atoms, 324 k-points, spin-polarised): 51 s on 4 vCPUs (AMD EPYC)"}, {"method": "PBEsol", "program": "our DFT code", "notes": ["PBEsol puts Eu's filled 4f levels too high, which narrows the gap of a compound of divalent Eu or closes it, and its volume can be 10% too small."], "values": {"volume": 25.35, "a": 4.666, "c": 8.066}, "minus_measured": {"volume": -1.35, "a": -0.003, "c": -0.42}, "volume_above_measured_percent": -5.1, "magnetic_order": "ferromagnetic", "vCPU_hours": 1.1, "longest_run": "Our DFT code, PBEsol single point (24 atoms, 216 k-points, spin-polarised): 65 s on 16 vCPUs (Intel Xeon)"}, {"method": "revPBE", "program": "our DFT code", "values": {"volume": 28.09, "a": 4.773, "c": 8.541}, "minus_measured": {"volume": 1.39, "a": 0.104, "c": 0.055}, "volume_above_measured_percent": 5.2, "magnetic_order": "ferromagnetic", "vCPU_hours": 0.66, "longest_run": "Our DFT code, revPBE single point (12 atoms, 324 k-points, spin-polarised): 61 s on 4 vCPUs (AMD EPYC)"}, {"method": "RPBE", "program": "our DFT code", "values": {"volume": 28.45, "a": 4.786, "c": 8.605}, "minus_measured": {"volume": 1.75, "a": 0.117, "c": 0.119}, "volume_above_measured_percent": 6.6, "magnetic_order": "ferromagnetic", "vCPU_hours": 0.58, "longest_run": "Our DFT code, RPBE single point (12 atoms, 324 k-points, spin-polarised): 49 s on 16 vCPUs (Intel Xeon)"}], "GGAs with dispersion forces": [{"method": "PBE+D3", "program": "our DFT code", "values": {"volume": 25.46, "a": 4.702, "c": 7.978}, "minus_measured": {"volume": -1.24, "a": 0.033, "c": -0.508}, "volume_above_measured_percent": -4.7, "magnetic_order": "ferromagnetic", "vCPU_hours": 0.75, "longest_run": "Our DFT code, PBE+D3 single point (12 atoms, 432 k-points, spin-polarised): 86 s on 4 vCPUs (AMD EPYC)"}, {"method": "revPBE+D3", "program": "our DFT code", "values": {"volume": 24.83, "a": 4.698, "c": 7.795}, "minus_measured": {"volume": -1.87, "a": 0.029, "c": -0.691}, "volume_above_measured_percent": -7.0, "magnetic_order": "ferromagnetic", "vCPU_hours": 0.8, "longest_run": "Our DFT code, revPBE+D3 single point (12 atoms, 160 k-points, spin-polarised, light settings): 35 s on 4 vCPUs (AMD EPYC)"}], "meta-GGAs": [{"method": "LAK", "program": "VASP 6.6.1", "values": {"volume": 28.5, "a": 4.783, "c": 8.632}, "minus_measured": {"volume": 1.8, "a": 0.114, "c": 0.146}, "volume_above_measured_percent": 6.7, "magnetic_order": "ferromagnetic, undecided"}, {"method": "r²SCAN", "program": "our DFT code", "values": {"volume": 26.92, "a": 4.698, "c": 8.45}, "minus_measured": {"volume": 0.22, "a": 0.029, "c": -0.036}, "volume_above_measured_percent": 0.8, "magnetic_order": "ferromagnetic", "vCPU_hours": 0.89, "longest_run": "Our DFT code, r²SCAN single point with band energies (6 atoms, 648 k-points, bands at 374 k-points, spin-polarised): 50 s on 16 vCPUs (Intel Xeon)"}, {"method": "r²SCAN+D3", "program": "our DFT code", "values": {"volume": 26.2, "a": 4.679, "c": 8.292}, "minus_measured": {"volume": -0.5, "a": 0.01, "c": -0.194}, "volume_above_measured_percent": -1.9, "magnetic_order": "ferromagnetic", "vCPU_hours": 1.2, "longest_run": "Our DFT code, r²SCAN+D3 single point (12 atoms, 256 k-points, spin-polarised, light settings): 35 s on 16 vCPUs (Intel Xeon)"}, {"method": "r²SCAN+D4", "program": "our DFT code", "values": {"volume": 26.49, "a": 4.687, "c": 8.355}, "minus_measured": {"volume": -0.21, "a": 0.018, "c": -0.131}, "volume_above_measured_percent": -0.8, "magnetic_order": "ferromagnetic", "vCPU_hours": 0.65, "longest_run": "Our DFT code, r²SCAN+D4 single point with band energies (6 atoms, 648 k-points, bands at 27 k-points, spin-polarised): 29 s on 4 vCPUs (AMD EPYC)"}, {"method": "r²SCAN+rVV10", "program": "our DFT code", "values": {"volume": 26.23, "a": 4.681, "c": 8.296}, "minus_measured": {"volume": -0.47, "a": 0.012, "c": -0.19}, "volume_above_measured_percent": -1.7, "magnetic_order": "ferromagnetic", "vCPU_hours": 1.3, "longest_run": "Our DFT code, r²SCAN+rVV10 single point (12 atoms, 256 k-points, spin-polarised, light settings): 44 s on 16 vCPUs (Intel Xeon)"}], "hybrid functionals": [{"method": "B3LYP", "program": "our DFT code", "values": {"volume": 29.41, "a": 4.792, "c": 8.871}, "minus_measured": {"volume": 2.71, "a": 0.123, "c": 0.385}, "volume_above_measured_percent": 10.1, "magnetic_order": "antiferromagnetic", "vCPU_hours": 12, "longest_run": "Our DFT code, B3LYP single point (12 atoms, 54 k-points, spin-polarised): 5.9 min on 32 vCPUs (AMD EPYC)"}, {"method": "HSE06", "program": "our DFT code", "values": {"volume": 27.57, "a": 4.707, "c": 8.623}, "minus_measured": {"volume": 0.87, "a": 0.038, "c": 0.137}, "volume_above_measured_percent": 3.3, "magnetic_order": "ferromagnetic, undecided", "vCPU_hours": 11, "longest_run": "Our DFT code, HSE06 relaxation (12 atoms, 54 k-points, spin-polarised, 4 steps): 8.0 min on 32 vCPUs (AMD EPYC)"}, {"method": "HSE06+D3", "program": "our DFT code", "values": {"volume": 25.35, "a": 4.647, "c": 8.132}, "minus_measured": {"volume": -1.35, "a": -0.022, "c": -0.354}, "volume_above_measured_percent": -5.1, "magnetic_order": "ferromagnetic, undecided", "vCPU_hours": 12, "longest_run": "Our DFT code, HSE06+D3 relaxation (12 atoms, 54 k-points, spin-polarised, 6 steps): 8.8 min on 32 vCPUs (AMD EPYC)"}, {"method": "HSEsol", "program": "our DFT code", "values": {"volume": 26.43, "a": 4.656, "c": 8.447}, "minus_measured": {"volume": -0.27, "a": -0.013, "c": -0.039}, "volume_above_measured_percent": -1.0, "magnetic_order": "ferromagnetic, undecided", "vCPU_hours": 8.3, "longest_run": "Our DFT code, HSEsol relaxation (12 atoms, 54 k-points, spin-polarised, 4 steps): 6.5 min on 32 vCPUs (AMD EPYC)"}, {"method": "PBE0", "program": "our DFT code", "values": {"volume": 27.54, "a": 4.706, "c": 8.619}, "minus_measured": {"volume": 0.84, "a": 0.037, "c": 0.133}, "volume_above_measured_percent": 3.2, "magnetic_order": "ferromagnetic, undecided", "vCPU_hours": 16, "longest_run": "Our DFT code, PBE0 relaxation (12 atoms, 54 k-points, spin-polarised, 4 steps): 13 min on 32 vCPUs (Intel Xeon)"}, {"method": "r²SCAN0", "program": "our DFT code", "values": {"volume": 27.36, "a": 4.686, "c": 8.632}, "minus_measured": {"volume": 0.66, "a": 0.017, "c": 0.146}, "volume_above_measured_percent": 2.5, "magnetic_order": "ferromagnetic, undecided", "vCPU_hours": 15, "longest_run": "Our DFT code, r²SCAN0 relaxation (12 atoms, 54 k-points, spin-polarised, 4 steps): 13 min on 32 vCPUs (AMD EPYC)"}, {"method": "r²SCANh", "program": "our DFT code", "values": {"volume": 27.17, "a": 4.696, "c": 8.539}, "minus_measured": {"volume": 0.47, "a": 0.027, "c": 0.053}, "volume_above_measured_percent": 1.8, "magnetic_order": "ferromagnetic, undecided", "vCPU_hours": 8.0, "longest_run": "Our DFT code, r²SCANh relaxation (12 atoms, 54 k-points, spin-polarised, 4 steps): 6.7 min on 32 vCPUs (AMD EPYC)"}]}, "without_a_value": [{"methods": ["BEEF-vdW in VASP", "vdW-DF2 in VASP", "rev-vdW-DF2 in VASP", "optB86b-vdW in VASP", "optB88-vdW in VASP", "vdW-DF-cx in VASP", "vdW-DF3-opt2 in VASP", "rVV10 in VASP", "r²SCAN in VASP"], "why": "It gave no result. The electrons did not reach self-consistency."}, {"methods": ["SCAN in VASP"], "why": "Our set-up doesn't run it."}, {"methods": ["revTPSS in VASP"], "why": "Our set-up doesn't run it."}, {"methods": ["MS2 in VASP"], "why": "Our set-up doesn't run it."}, {"methods": ["OFR2 in VASP"], "why": "Our set-up doesn't run it."}]}